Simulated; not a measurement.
{"formula": "Au", "space_group": "Fm-3m", "property": "Sommerfeld coefficient", "units": {"Sommerfeld coefficient": "mJ/(mol K²)"}, "notes": ["A measured coefficient includes the enhancement of the electrons' mass by phonons and by spin fluctuations.", "The measured volume is a single paper's, mostly at room temperature, and other papers' can differ from it by 1 or 2%.", "A value from a ground state's bands leaves out spin–orbit coupling.", "The starting structure is a measured one from the Crystallography Open Database, with 1 atom in the primitive cell.", "A method without structure_from relaxed the crystal itself. Its time sums all of its runs on this crystal, with any search of magnetic orders. A method with structure_from starts from that ground state, whose runs its time leaves out, and so does one with relaxed_again_from, which then relaxes the crystal by its own method. Runs on elements and free atoms, which many crystals share, are mostly left out too. Machines differ, so like runs' times can differ severalfold. K-points are counted before symmetry."], "measured": [{"quantity": "Sommerfeld coefficient", "value": 0.69, "conditions": "from the low-temperature heat capacity", "source": "quoted by Khuntia et al., arXiv:1809.08096, 2018"}], "calculated": {"the local density approximation": [{"method": "LDA's bands alone, averaged over about 0.1 eV", "program": "our DFT code", "values": {"Sommerfeld coefficient": 0.662}, "minus_measured": {"Sommerfeld coefficient": -0.028}, "volume_above_measured_percent": -1.8, "vCPU_hours": 0.016, "longest_run": "Our DFT code, LDA relaxation (1 atom, 23×23×23 k-mesh, 4 steps): 5 s on 4 vCPUs (Intel Xeon)"}], "GGAs": [{"method": "AM05's bands alone, averaged over about 0.1 eV", "program": "VASP 6.6.1", "values": {"Sommerfeld coefficient": 0.657}, "minus_measured": {"Sommerfeld coefficient": -0.033}, "volume_above_measured_percent": 0.5}, {"method": "BLYP's bands alone, averaged over about 0.1 eV", "program": "our DFT code", "values": {"Sommerfeld coefficient": 0.72}, "minus_measured": {"Sommerfeld coefficient": 0.03}, "volume_above_measured_percent": 15.1, "vCPU_hours": 0.016, "longest_run": "Our DFT code, BLYP relaxation (1 atom, 22×22×22 k-mesh, 4 steps): 5 s on 4 vCPUs (Intel Xeon)"}, {"method": "PBE's bands alone, averaged over about 0.1 eV", "program": "our DFT code", "values": {"Sommerfeld coefficient": 0.684}, "minus_measured": {"Sommerfeld coefficient": -0.006}, "volume_above_measured_percent": 6.4, "vCPU_hours": 0.022, "longest_run": "Our DFT code, PBE relaxation (1 atom, 11,664 k-points, 4 steps): 8 s on 4 vCPUs (Intel Xeon)"}, {"method": "PBEsol's bands alone, averaged over about 0.1 eV", "program": "our DFT code", "values": {"Sommerfeld coefficient": 0.672}, "minus_measured": {"Sommerfeld coefficient": -0.018}, "volume_above_measured_percent": 0.8, "vCPU_hours": 0.014, "longest_run": "Our DFT code, PBEsol relaxation (1 atom, 17×17×17 k-mesh, 5 steps): 4 s on 4 vCPUs (Intel Xeon)"}, {"method": "revPBE's bands alone, averaged over about 0.1 eV", "program": "our DFT code", "values": {"Sommerfeld coefficient": 0.692}, "minus_measured": {"Sommerfeld coefficient": 0.002}, "volume_above_measured_percent": 8.7, "vCPU_hours": 0.014, "longest_run": "Our DFT code, revPBE relaxation (1 atom, 22×22×22 k-mesh, 4 steps): 5 s on 4 vCPUs (Intel Xeon)"}, {"method": "RPBE's bands alone, averaged over about 0.1 eV", "program": "our DFT code", "values": {"Sommerfeld coefficient": 0.695}, "minus_measured": {"Sommerfeld coefficient": 0.005}, "volume_above_measured_percent": 9.6, "vCPU_hours": 0.02, "longest_run": "Our DFT code, RPBE relaxation (1 atom, 22×22×22 k-mesh, 4 steps): 7 s on 4 vCPUs (Intel Xeon)"}], "GGAs with dispersion forces": [{"method": "BEEF-vdW's bands alone, averaged over about 0.1 eV", "program": "VASP 6.6.1", "values": {"Sommerfeld coefficient": 0.679}, "minus_measured": {"Sommerfeld coefficient": -0.011}, "volume_above_measured_percent": 10.6}, {"method": "optB86b-vdW's bands alone, averaged over about 0.1 eV", "program": "VASP 6.6.1", "values": {"Sommerfeld coefficient": 0.667}, "minus_measured": {"Sommerfeld coefficient": -0.023}, "volume_above_measured_percent": 3.6}, {"method": "optB88-vdW's bands alone, averaged over about 0.1 eV", "program": "VASP 6.6.1", "values": {"Sommerfeld coefficient": 0.676}, "minus_measured": {"Sommerfeld coefficient": -0.014}, "volume_above_measured_percent": 6.6}, {"method": "PBE+D3's bands alone, averaged over about 0.1 eV", "program": "our DFT code", "values": {"Sommerfeld coefficient": 0.672}, "minus_measured": {"Sommerfeld coefficient": -0.018}, "volume_above_measured_percent": 2.2, "vCPU_hours": 0.022, "longest_run": "Our DFT code, PBE+D3 relaxation (1 atom, 23×23×23 k-mesh, 4 steps): 8 s on 4 vCPUs (Intel Xeon)"}, {"method": "rev-vdW-DF2's bands alone, averaged over about 0.1 eV", "program": "VASP 6.6.1", "values": {"Sommerfeld coefficient": 0.669}, "minus_measured": {"Sommerfeld coefficient": -0.021}, "volume_above_measured_percent": 4.1}, {"method": "revPBE+D3's bands alone, averaged over about 0.1 eV", "program": "our DFT code", "values": {"Sommerfeld coefficient": 0.661}, "minus_measured": {"Sommerfeld coefficient": -0.029}, "volume_above_measured_percent": 0.4, "vCPU_hours": 0.038, "longest_run": "Our DFT code, revPBE+D3 relaxation (1 atom, 23×23×23 k-mesh, 4 steps): 16 s on 4 vCPUs (Intel Xeon)"}, {"method": "rVV10's bands alone, averaged over about 0.1 eV", "program": "VASP 6.6.1", "values": {"Sommerfeld coefficient": 0.696}, "minus_measured": {"Sommerfeld coefficient": 0.006}, "volume_above_measured_percent": 9.9}, {"method": "vdW-DF-cx's bands alone, averaged over about 0.1 eV", "program": "VASP 6.6.1", "values": {"Sommerfeld coefficient": 0.661}, "minus_measured": {"Sommerfeld coefficient": -0.029}, "volume_above_measured_percent": 1.7}, {"method": "vdW-DF2's bands alone, averaged over about 0.1 eV", "program": "VASP 6.6.1", "values": {"Sommerfeld coefficient": 0.738}, "minus_measured": {"Sommerfeld coefficient": 0.048}, "volume_above_measured_percent": 21.4}, {"method": "vdW-DF3-opt2's bands alone, averaged over about 0.1 eV", "program": "VASP 6.6.1", "values": {"Sommerfeld coefficient": 0.668}, "minus_measured": {"Sommerfeld coefficient": -0.022}, "volume_above_measured_percent": 3.7}], "meta-GGAs": [{"method": "LAK's bands alone, averaged over about 0.1 eV", "program": "VASP 6.6.1", "values": {"Sommerfeld coefficient": 0.655}, "minus_measured": {"Sommerfeld coefficient": -0.035}, "volume_above_measured_percent": 14.0}, {"method": "MS2's bands alone, averaged over about 0.1 eV", "program": "VASP 6.6.1", "values": {"Sommerfeld coefficient": 0.65}, "minus_measured": {"Sommerfeld coefficient": -0.04}, "volume_above_measured_percent": 0.3}, {"method": "OFR2's bands alone, averaged over about 0.1 eV", "program": "VASP 6.6.1", "values": {"Sommerfeld coefficient": 0.655}, "minus_measured": {"Sommerfeld coefficient": -0.035}, "volume_above_measured_percent": 1.8}, {"method": "revTPSS's bands alone, averaged over about 0.1 eV", "program": "VASP 6.6.1", "values": {"Sommerfeld coefficient": 0.646}, "minus_measured": {"Sommerfeld coefficient": -0.044}, "volume_above_measured_percent": 0.7}, {"method": "r²SCAN's bands alone, averaged over about 0.1 eV", "program": "our DFT code", "values": {"Sommerfeld coefficient": 0.632}, "minus_measured": {"Sommerfeld coefficient": -0.058}, "volume_above_measured_percent": 3.9, "vCPU_hours": 0.03, "longest_run": "Our DFT code, r²SCAN relaxation (1 atom, 23×23×23 k-mesh, 4 steps): 10 s on 4 vCPUs (Intel Xeon)"}, {"method": "r²SCAN's bands alone, averaged over about 0.1 eV", "program": "VASP 6.6.1", "values": {"Sommerfeld coefficient": 0.625}, "minus_measured": {"Sommerfeld coefficient": -0.065}, "volume_above_measured_percent": 3.9}, {"method": "r²SCAN+D3's bands alone, averaged over about 0.1 eV", "program": "our DFT code", "values": {"Sommerfeld coefficient": 0.629}, "minus_measured": {"Sommerfeld coefficient": -0.061}, "volume_above_measured_percent": 2.0, "vCPU_hours": 0.04, "longest_run": "Our DFT code, r²SCAN+D3 relaxation (1 atom, 17×17×17 k-mesh, 6 steps): 16 s on 4 vCPUs (Intel Xeon)"}, {"method": "r²SCAN+D4's bands alone, averaged over about 0.1 eV", "program": "our DFT code", "values": {"Sommerfeld coefficient": 0.628}, "minus_measured": {"Sommerfeld coefficient": -0.062}, "volume_above_measured_percent": 2.7, "vCPU_hours": 0.027, "longest_run": "Our DFT code, r²SCAN+D4 relaxation (1 atom, 23×23×23 k-mesh, 4 steps): 11 s on 4 vCPUs (Intel Xeon)"}, {"method": "r²SCAN+rVV10's bands alone, averaged over about 0.1 eV", "program": "our DFT code", "values": {"Sommerfeld coefficient": 0.631}, "minus_measured": {"Sommerfeld coefficient": -0.059}, "volume_above_measured_percent": 2.0, "vCPU_hours": 0.078, "longest_run": "Our DFT code, r²SCAN+rVV10 relaxation (1 atom, 17×17×17 k-mesh, 6 steps): 32 s on 4 vCPUs (Intel Xeon)"}, {"method": "SCAN's bands alone, averaged over about 0.1 eV", "program": "VASP 6.6.1", "values": {"Sommerfeld coefficient": 0.637}, "minus_measured": {"Sommerfeld coefficient": -0.053}, "volume_above_measured_percent": 1.5}]}}